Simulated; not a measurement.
{"formula": "Ba3GeS5", "space_group": "Pnma", "property": "cell", "units": {"volume": "Å³ per atom", "a": "Å", "b": "Å", "c": "Å"}, "notes": ["The measured volume is a single paper's, mostly at room temperature, and other papers' can differ from it by 1 or 2%.", "A calculated cell leaves out zero-point and thermal expansion, unless its method names them.", "The starting structure is a measured one from the Crystallography Open Database, with 36 atoms in the primitive cell.", "A method without structure_from relaxed the crystal itself. Its time sums all of its runs on this crystal, with any search of magnetic orders. A method with structure_from starts from that ground state, whose runs its time leaves out, and so does one with relaxed_again_from, which then relaxes the crystal by its own method. Runs on elements and free atoms, which many crystals share, are mostly left out too. Machines differ, so like runs' times can differ severalfold. K-points are counted before symmetry."], "measured": [{"quantity": "volume", "value": 27.49, "conditions": "at an unlisted temperature", "source": "Pan et al., Journal of Solid State Chemistry, 2014; COD 1562237"}, {"quantity": "a", "value": 12.053, "conditions": "at an unlisted temperature", "source": "Pan et al., Journal of Solid State Chemistry, 2014; COD 1562237"}, {"quantity": "b", "value": 9.55, "conditions": "at an unlisted temperature", "source": "Pan et al., Journal of Solid State Chemistry, 2014; COD 1562237"}, {"quantity": "c", "value": 8.598, "conditions": "at an unlisted temperature", "source": "Pan et al., Journal of Solid State Chemistry, 2014; COD 1562237"}], "calculated": {"the local density approximation": [{"method": "LDA", "program": "our DFT code", "values": {"volume": 25.73, "a": 11.71, "b": 9.419, "c": 8.399}, "minus_measured": {"volume": -1.76, "a": -0.343, "b": -0.131, "c": -0.199}, "volume_above_measured_percent": -6.4, "vCPU_hours": 0.37, "longest_run": "Our DFT code, LDA single point (36 atoms, 12 k-points, spin-polarised): 36 s on 4 vCPUs (AMD EPYC)"}], "GGAs": [{"method": "AM05", "program": "VASP 6.6.1", "values": {"volume": 27.19, "a": 11.97, "b": 9.524, "c": 8.588}, "minus_measured": {"volume": -0.3, "a": -0.083, "b": -0.026, "c": -0.01}, "volume_above_measured_percent": -1.1}, {"method": "BLYP", "program": "our DFT code", "values": {"volume": 30.42, "a": 12.511, "b": 9.712, "c": 9.012}, "minus_measured": {"volume": 2.93, "a": 0.458, "b": 0.162, "c": 0.414}, "volume_above_measured_percent": 10.6, "vCPU_hours": 0.51, "longest_run": "Our DFT code, BLYP single point with band energies (36 atoms, 12 k-points, bands at 48 k-points): 43 s on 16 vCPUs (Intel Xeon)"}, {"method": "PBE", "program": "VASP 6.6.1", "values": {"volume": 28.34, "a": 12.153, "b": 9.608, "c": 8.738}, "minus_measured": {"volume": 0.85, "a": 0.1, "b": 0.058, "c": 0.14}, "volume_above_measured_percent": 3.1}, {"method": "PBE", "program": "our DFT code", "values": {"volume": 28.34, "a": 12.152, "b": 9.611, "c": 8.737}, "minus_measured": {"volume": 0.85, "a": 0.099, "b": 0.061, "c": 0.139}, "volume_above_measured_percent": 3.1, "vCPU_hours": 0.4, "longest_run": "Our DFT code, PBE single point (36 atoms, 12 k-points, spin-polarised): 33 s on 4 vCPUs (AMD EPYC)"}, {"method": "PBEsol", "program": "our DFT code", "values": {"volume": 26.65, "a": 11.858, "b": 9.5, "c": 8.517}, "minus_measured": {"volume": -0.84, "a": -0.195, "b": -0.05, "c": -0.081}, "volume_above_measured_percent": -3.0, "vCPU_hours": 0.32, "longest_run": "Our DFT code, PBEsol single point (36 atoms, 12 k-points, spin-polarised): 37 s on 4 vCPUs (AMD EPYC)"}, {"method": "PBEsol", "program": "VASP 6.6.1", "values": {"volume": 26.68, "a": 11.864, "b": 9.502, "c": 8.519}, "minus_measured": {"volume": -0.81, "a": -0.189, "b": -0.048, "c": -0.079}, "volume_above_measured_percent": -3.0}, {"method": "revPBE", "program": "our DFT code", "values": {"volume": 29.51, "a": 12.37, "b": 9.668, "c": 8.883}, "minus_measured": {"volume": 2.02, "a": 0.317, "b": 0.118, "c": 0.285}, "volume_above_measured_percent": 7.3, "vCPU_hours": 0.4, "longest_run": "Our DFT code, revPBE single point (36 atoms, 12 k-points, spin-polarised): 38 s on 4 vCPUs (AMD EPYC)"}, {"method": "RPBE", "program": "our DFT code", "values": {"volume": 29.97, "a": 12.463, "b": 9.686, "c": 8.938}, "minus_measured": {"volume": 2.48, "a": 0.41, "b": 0.136, "c": 0.34}, "volume_above_measured_percent": 9.0, "vCPU_hours": 0.38, "longest_run": "Our DFT code, RPBE single point (36 atoms, 12 k-points, spin-polarised): 38 s on 4 vCPUs (AMD EPYC)"}], "GGAs with dispersion forces": [{"method": "BEEF-vdW", "program": "VASP 6.6.1", "values": {"volume": 28.85, "a": 12.235, "b": 9.653, "c": 8.795}, "minus_measured": {"volume": 1.36, "a": 0.182, "b": 0.103, "c": 0.197}, "volume_above_measured_percent": 5.0}, {"method": "optB86b-vdW", "program": "VASP 6.6.1", "values": {"volume": 27.21, "a": 11.947, "b": 9.558, "c": 8.578}, "minus_measured": {"volume": -0.28, "a": -0.106, "b": 0.008, "c": -0.02}, "volume_above_measured_percent": -1.0}, {"method": "optB88-vdW", "program": "VASP 6.6.1", "values": {"volume": 27.68, "a": 12.025, "b": 9.589, "c": 8.643}, "minus_measured": {"volume": 0.19, "a": -0.028, "b": 0.039, "c": 0.045}, "volume_above_measured_percent": 0.7}, {"method": "PBE+D3", "program": "our DFT code", "values": {"volume": 27.09, "a": 11.919, "b": 9.538, "c": 8.577}, "minus_measured": {"volume": -0.4, "a": -0.134, "b": -0.012, "c": -0.021}, "volume_above_measured_percent": -1.5, "vCPU_hours": 0.34, "longest_run": "Our DFT code, PBE+D3 single point (36 atoms, 12 k-points, spin-polarised): 35 s on 4 vCPUs (AMD EPYC)"}, {"method": "rev-vdW-DF2", "program": "VASP 6.6.1", "values": {"volume": 27.31, "a": 11.965, "b": 9.564, "c": 8.592}, "minus_measured": {"volume": -0.18, "a": -0.088, "b": 0.014, "c": -0.006}, "volume_above_measured_percent": -0.7}, {"method": "revPBE+D3", "program": "our DFT code", "values": {"volume": 26.97, "a": 11.876, "b": 9.542, "c": 8.566}, "minus_measured": {"volume": -0.52, "a": -0.177, "b": -0.008, "c": -0.032}, "volume_above_measured_percent": -1.9, "vCPU_hours": 0.39, "longest_run": "Our DFT code, revPBE+D3 single point (36 atoms, 12 k-points, spin-polarised): 38 s on 4 vCPUs (AMD EPYC)"}, {"method": "rVV10", "program": "VASP 6.6.1", "values": {"volume": 28.14, "a": 12.087, "b": 9.636, "c": 8.698}, "minus_measured": {"volume": 0.65, "a": 0.034, "b": 0.086, "c": 0.1}, "volume_above_measured_percent": 2.4}, {"method": "vdW-DF-cx", "program": "VASP 6.6.1", "values": {"volume": 26.77, "a": 11.872, "b": 9.531, "c": 8.518}, "minus_measured": {"volume": -0.72, "a": -0.181, "b": -0.019, "c": -0.08}, "volume_above_measured_percent": -2.6}, {"method": "vdW-DF2", "program": "VASP 6.6.1", "values": {"volume": 30.14, "a": 12.415, "b": 9.771, "c": 8.944}, "minus_measured": {"volume": 2.65, "a": 0.362, "b": 0.221, "c": 0.346}, "volume_above_measured_percent": 9.6}, {"method": "vdW-DF3-opt2", "program": "VASP 6.6.1", "values": {"volume": 27.11, "a": 11.93, "b": 9.551, "c": 8.565}, "minus_measured": {"volume": -0.38, "a": -0.123, "b": 0.001, "c": -0.033}, "volume_above_measured_percent": -1.4}], "meta-GGAs": [{"method": "LAK", "program": "VASP 6.6.1", "values": {"volume": 28.93, "a": 12.251, "b": 9.656, "c": 8.803}, "minus_measured": {"volume": 1.44, "a": 0.198, "b": 0.106, "c": 0.205}, "volume_above_measured_percent": 5.2}, {"method": "MS2", "program": "VASP 6.6.1", "values": {"volume": 27.72, "a": 12.062, "b": 9.574, "c": 8.642}, "minus_measured": {"volume": 0.23, "a": 0.009, "b": 0.024, "c": 0.044}, "volume_above_measured_percent": 0.8}, {"method": "revTPSS", "program": "VASP 6.6.1", "values": {"volume": 27.61, "a": 12.027, "b": 9.61, "c": 8.6}, "minus_measured": {"volume": 0.12, "a": -0.026, "b": 0.06, "c": 0.002}, "volume_above_measured_percent": 0.4}, {"method": "r²SCAN", "program": "our DFT code", "values": {"volume": 27.99, "a": 12.107, "b": 9.595, "c": 8.673}, "minus_measured": {"volume": 0.5, "a": 0.054, "b": 0.045, "c": 0.075}, "volume_above_measured_percent": 1.8, "vCPU_hours": 0.62, "longest_run": "Our DFT code, r²SCAN single point (36 atoms, 54 k-points): 1.8 min on 4 vCPUs (AMD EPYC 7R43)"}, {"method": "r²SCAN", "program": "VASP 6.6.1", "values": {"volume": 28.01, "a": 12.113, "b": 9.599, "c": 8.673}, "minus_measured": {"volume": 0.52, "a": 0.06, "b": 0.049, "c": 0.075}, "volume_above_measured_percent": 1.9}, {"method": "r²SCAN", "program": "ABINIT 10.8.3", "values": {"volume": 28.31, "a": 12.148, "b": 9.633, "c": 8.708}, "minus_measured": {"volume": 0.82, "a": 0.095, "b": 0.083, "c": 0.11}, "volume_above_measured_percent": 3.0}, {"method": "r²SCAN+D3", "program": "our DFT code", "values": {"volume": 27.44, "a": 12.007, "b": 9.558, "c": 8.606}, "minus_measured": {"volume": -0.05, "a": -0.046, "b": 0.008, "c": 0.008}, "volume_above_measured_percent": -0.2, "vCPU_hours": 0.44, "longest_run": "Our DFT code, r²SCAN+D3 single point with band energies (36 atoms, 12 k-points, bands at 48 k-points): 26 s on 16 vCPUs (AMD EPYC)"}, {"method": "r²SCAN+D4", "program": "our DFT code", "values": {"volume": 27.63, "a": 12.044, "b": 9.572, "c": 8.629}, "minus_measured": {"volume": 0.14, "a": -0.009, "b": 0.022, "c": 0.031}, "volume_above_measured_percent": 0.5, "vCPU_hours": 0.44, "longest_run": "Our DFT code, r²SCAN+D4 single point with band energies (36 atoms, 12 k-points, bands at 48 k-points): 26 s on 16 vCPUs (AMD EPYC)"}, {"method": "r²SCAN+rVV10", "program": "our DFT code", "values": {"volume": 27.42, "a": 12.001, "b": 9.564, "c": 8.599}, "minus_measured": {"volume": -0.07, "a": -0.052, "b": 0.014, "c": 0.001}, "volume_above_measured_percent": -0.3, "vCPU_hours": 0.35, "H100_GPU_hours": 0.00092, "longest_run": "Our DFT code, r²SCAN+rVV10 relaxation (36 atoms, 12 k-points, 6 steps): 47 s on 4 vCPUs (Intel Xeon Gold 6455B)"}, {"method": "r²SCAN-L", "program": "VASP 6.6.1", "values": {"volume": 27.75, "a": 12.08, "b": 9.572, "c": 8.639}, "minus_measured": {"volume": 0.26, "a": 0.027, "b": 0.022, "c": 0.041}, "volume_above_measured_percent": 0.9}, {"method": "SCAN", "program": "VASP 6.6.1", "values": {"volume": 27.86, "a": 12.087, "b": 9.588, "c": 8.655}, "minus_measured": {"volume": 0.37, "a": 0.034, "b": 0.038, "c": 0.057}, "volume_above_measured_percent": 1.3}], "hybrid functionals": [{"method": "B3LYP", "program": "our DFT code", "values": {"volume": 29.62, "a": 12.387, "b": 9.655, "c": 8.915}, "minus_measured": {"volume": 2.13, "a": 0.334, "b": 0.105, "c": 0.317}, "volume_above_measured_percent": 7.7, "vCPU_hours": 2.0, "longest_run": "Our DFT code, r²SCAN single point (36 atoms, 54 k-points): 1.8 min on 4 vCPUs (AMD EPYC 7R43)"}, {"method": "HSE06", "program": "our DFT code", "values": {"volume": 27.97, "a": 12.106, "b": 9.571, "c": 8.691}, "minus_measured": {"volume": 0.48, "a": 0.053, "b": 0.021, "c": 0.093}, "volume_above_measured_percent": 1.7, "vCPU_hours": 2.1, "longest_run": "Our DFT code, HSE06 relaxation (36 atoms, 8 k-points, 5 steps): 2.0 min on 32 vCPUs (Intel Xeon)"}, {"method": "HSE06", "program": "VASP 6.6.1", "values": {"volume": 27.94, "a": 12.098, "b": 9.566, "c": 8.691}, "minus_measured": {"volume": 0.45, "a": 0.045, "b": 0.016, "c": 0.093}, "volume_above_measured_percent": 1.6}, {"method": "HSE06+D3", "program": "our DFT code", "values": {"volume": 26.34, "a": 11.808, "b": 9.463, "c": 8.486}, "minus_measured": {"volume": -1.15, "a": -0.245, "b": -0.087, "c": -0.112}, "volume_above_measured_percent": -4.2, "vCPU_hours": 2.5, "longest_run": "Our DFT code, HSE06+D3 relaxation (36 atoms, 8 k-points, 7 steps): 2.6 min on 32 vCPUs (AMD EPYC)"}, {"method": "HSEsol", "program": "our DFT code", "values": {"volume": 26.81, "a": 11.9, "b": 9.493, "c": 8.543}, "minus_measured": {"volume": -0.68, "a": -0.153, "b": -0.057, "c": -0.055}, "volume_above_measured_percent": -2.5, "vCPU_hours": 10, "longest_run": "Our DFT code, HSEsol relaxation (36 atoms, 8 k-points, 8 steps): 16 min on 32 vCPUs (Intel Xeon)"}, {"method": "PBE0", "program": "our DFT code", "values": {"volume": 27.92, "a": 12.097, "b": 9.568, "c": 8.683}, "minus_measured": {"volume": 0.43, "a": 0.044, "b": 0.018, "c": 0.085}, "volume_above_measured_percent": 1.5, "vCPU_hours": 1.7, "longest_run": "Our DFT code, r²SCAN single point (36 atoms, 54 k-points): 1.8 min on 4 vCPUs (AMD EPYC 7R43)"}, {"method": "r²SCAN0", "program": "our DFT code", "values": {"volume": 27.81, "a": 12.086, "b": 9.569, "c": 8.657}, "minus_measured": {"volume": 0.32, "a": 0.033, "b": 0.019, "c": 0.059}, "volume_above_measured_percent": 1.2, "vCPU_hours": 1.6, "longest_run": "Our DFT code, r²SCAN single point (36 atoms, 54 k-points): 1.8 min on 4 vCPUs (AMD EPYC 7R43)"}, {"method": "r²SCANh", "program": "our DFT code", "values": {"volume": 27.93, "a": 12.099, "b": 9.586, "c": 8.669}, "minus_measured": {"volume": 0.44, "a": 0.046, "b": 0.036, "c": 0.071}, "volume_above_measured_percent": 1.6, "vCPU_hours": 2.2, "longest_run": "Our DFT code, r²SCANh relaxation (36 atoms, 8 k-points, 5 steps): 2.4 min on 32 vCPUs (Intel Xeon)"}]}, "without_a_value": [{"methods": ["OFR2 in VASP"], "why": "Our set-up doesn't run it."}]}